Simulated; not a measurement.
{"formula": "Bi2Te3", "space_group": "R-3m", "property": "permittivity and refractive index", "units": {}, "notes": ["A static permittivity can change greatly with temperature where a phonon is soft.", "The starting structure is a measured one from the Crystallography Open Database, with 5 atoms in the primitive cell.", "A method without structure_from relaxed the crystal itself. Its time sums all of its runs on this crystal, with any search of magnetic orders. A method with structure_from starts from that ground state, whose runs its time leaves out, and so does one with relaxed_again_from, which then relaxes the crystal by its own method. Runs on elements and free atoms, which many crystals share, are mostly left out too. Machines differ, so like runs' times can differ severalfold. K-points are counted before symmetry."], "caution": "Some of these results are doubtful; see the notes after them.", "measured": [{"quantity": "static permittivity along c", "value": 75, "conditions": "along c, at 15 K, from far-infrared reflectivity, on a single crystal", "source": "Richter et al., Physica Status Solidi B, 1977"}, {"quantity": "static permittivity in the basal plane", "value": 290, "conditions": "in the basal plane, at 15 K, from far-infrared reflectivity, on a single crystal", "source": "Richter et al., Physica Status Solidi B, 1977"}, {"quantity": "electronic permittivity along c", "value": 50, "conditions": "along c", "source": "quoted by Richter et al., Physica Status Solidi B, 1977"}, {"quantity": "electronic permittivity in the basal plane", "value": 85, "conditions": "in the basal plane", "source": "quoted by Richter et al., Physica Status Solidi B, 1977"}], "calculated": {"GGAs": [{"method": "BLYP", "program": "dft", "structure_from": "BLYP", "calculation": "the dielectric response", "caution": "Some of these results are doubtful; see the notes after them.", "values": {"static permittivity along c": 2.62, "static permittivity in the basal plane": 111, "electronic permittivity along c": 2.54, "electronic permittivity in the basal plane": 16.6}, "minus_measured": {"static permittivity along c": -72.38, "static permittivity in the basal plane": -179, "electronic permittivity along c": -47.46, "electronic permittivity in the basal plane": -68.4}, "vCPU_hours": 4.1, "longest_run": "BLYP DFPT Γ-point phonons with their ground state (5 atoms, 361 k-points): 9.3 min on 16 vCPUs (Intel Xeon)", "notes_on_the_results": {"notes": ["In BLYP, whose gaps are usually too narrow, the least direct gap is only 1.04 eV, and spin–orbit coupling is left out, so the index and the figures that follow from it may be far off."]}}, {"method": "PBE", "program": "dft", "structure_from": "PBE", "calculation": "the dielectric response", "caution": "Some of these results are doubtful; see the notes after them.", "values": {"static permittivity along c": 19.2, "static permittivity in the basal plane": 95.3, "electronic permittivity along c": 16.0, "electronic permittivity in the basal plane": 28.2}, "minus_measured": {"static permittivity along c": -55.8, "static permittivity in the basal plane": -194.7, "electronic permittivity along c": -34.0, "electronic permittivity in the basal plane": -56.8}, "vCPU_hours": 13, "longest_run": "PBE DFPT Γ-point phonons, permittivity and Born charges with their ground state (5 atoms, 338 k-points, 9,408-point k-mesh for the field's response in a reduced basis): 24 min on 32 vCPUs (Intel Xeon)", "notes_on_the_results": {"notes": ["In PBE, whose gaps are usually too narrow, the least direct gap is only 0.58 eV, and spin–orbit coupling is left out, so the index and the figures that follow from it may be far off."]}}, {"method": "PBEsol, on the structure from r²SCAN+rVV10", "program": "dft", "structure_from": "r²SCAN+rVV10", "calculation": "the electrons' response", "values": {"electronic permittivity along c": 22.2, "electronic permittivity in the basal plane": 33.1}, "minus_measured": {"electronic permittivity along c": -27.8, "electronic permittivity in the basal plane": -51.9}, "vCPU_hours": 4.2, "longest_run": "PBEsol DFPT permittivity and Born charges with their ground state (5 atoms, 338 k-points, 4,624-point k-mesh for the field's response in a reduced basis): 7.9 min on 32 vCPUs (AMD EPYC)"}, {"method": "revPBE", "program": "dft", "structure_from": "revPBE", "calculation": "the dielectric response", "caution": "Some of these results are doubtful; see the notes after them.", "values": {"static permittivity along c": 3.44, "static permittivity in the basal plane": 70.5, "electronic permittivity along c": 3.3, "electronic permittivity in the basal plane": 18.4}, "minus_measured": {"static permittivity along c": -71.56, "static permittivity in the basal plane": -219.5, "electronic permittivity along c": -46.7, "electronic permittivity in the basal plane": -66.6}, "vCPU_hours": 0.56, "longest_run": "revPBE DFPT Γ-point phonons, permittivity and Born charges with their ground state (5 atoms, 98 k-points, 160-point k-mesh for the field's response in a reduced basis): 8.4 min on 4 vCPUs (Intel Xeon)", "notes_on_the_results": {"notes": ["The k-mesh may be coarse for the vibrations. It wasn't refined further, since a small error in their forces would change the static permittivity by under 4%.", "In revPBE, whose gaps are usually too narrow, the least direct gap is only 1.21 eV, and spin–orbit coupling is left out, so the index and the figures that follow from it may be far off."]}}, {"method": "RPBE", "program": "dft", "structure_from": "RPBE", "calculation": "the dielectric response", "caution": "Some of these results are doubtful; see the notes after them.", "values": {"static permittivity along c": 4.48, "static permittivity in the basal plane": 81.6, "electronic permittivity along c": 4.24, "electronic permittivity in the basal plane": 19.8}, "minus_measured": {"static permittivity along c": -70.52, "static permittivity in the basal plane": -208.4, "electronic permittivity along c": -45.76, "electronic permittivity in the basal plane": -65.2}, "vCPU_hours": 0.49, "longest_run": "RPBE DFPT Γ-point phonons, permittivity and Born charges with their ground state (5 atoms, 98 k-points, 160-point k-mesh for the field's response in a reduced basis): 7.4 min on 4 vCPUs (Intel Xeon)", "notes_on_the_results": {"notes": ["The k-mesh may be coarse for the vibrations. It wasn't refined further, since a small error in their forces would change the static permittivity by under 4%.", "In RPBE, whose gaps are usually too narrow, the least direct gap is only 1.20 eV, and spin–orbit coupling is left out, so the index and the figures that follow from it may be far off."]}}], "meta-GGAs": [{"method": "r²SCAN", "program": "dft", "structure_from": "r²SCAN+rVV10", "calculation": "the dielectric response", "caution": "Some of these results are doubtful; see the notes after them.", "values": {"electronic permittivity along c": 17.9, "electronic permittivity in the basal plane": 27.4}, "minus_measured": {"electronic permittivity along c": -32.1, "electronic permittivity in the basal plane": -57.6}, "vCPU_hours": 19, "longest_run": "r²SCAN DFPT permittivity and Born charges with their ground state (5 atoms, 338 k-points, 4,096-point k-mesh for the field's response in a reduced basis): 35 min on 32 vCPUs (Intel Xeon)", "time_is_shared_with": ["r²SCAN+rVV10"], "notes_on_the_results": {"notes": ["In r²SCAN, whose gaps are usually too narrow, the least direct gap is only 0.70 eV, and spin–orbit coupling is left out, so the index and the figures that follow from it may be far off."]}}, {"method": "r²SCAN", "program": "dft", "structure_from": "r²SCAN", "calculation": "the dielectric response", "caution": "Some of these results are doubtful; see the notes after them.", "values": {"static permittivity along c": 15.8, "static permittivity in the basal plane": 103, "electronic permittivity along c": 13.1, "electronic permittivity in the basal plane": 24.2}, "minus_measured": {"static permittivity along c": -59.2, "static permittivity in the basal plane": -187, "electronic permittivity along c": -36.9, "electronic permittivity in the basal plane": -60.8}, "vCPU_hours": 2.9, "longest_run": "r²SCAN DFPT Γ-point phonons, permittivity and Born charges with their ground state (5 atoms, 121 k-points, 1,568-point non-uniform k-mesh for the field's response in a reduced basis): 11 min on 16 vCPUs (Intel Xeon)", "notes_on_the_results": {"notes": ["In r²SCAN, whose gaps are usually too narrow, the least direct gap is only 0.90 eV, and spin–orbit coupling is left out, so the index and the figures that follow from it may be far off."]}}, {"method": "r²SCAN", "program": "dft", "structure_from": "r²SCAN+D4", "calculation": "the dielectric response", "caution": "Some of these results are doubtful; see the notes after them.", "values": {"electronic permittivity along c": 16.4, "electronic permittivity in the basal plane": 26.3}, "minus_measured": {"electronic permittivity along c": -33.6, "electronic permittivity in the basal plane": -58.7}, "vCPU_hours": 6.4, "longest_run": "r²SCAN DFPT permittivity and Born charges with their ground state (5 atoms, 338 k-points, 4,096-point k-mesh for the field's response in a reduced basis): 12 min on 32 vCPUs (AMD EPYC)", "time_is_shared_with": ["r²SCAN+D4"], "notes_on_the_results": {"notes": ["In r²SCAN, whose gaps are usually too narrow, the least direct gap is only 0.76 eV, and spin–orbit coupling is left out, so the index and the figures that follow from it may be far off."]}}, {"method": "r²SCAN+D3", "program": "dft", "structure_from": "r²SCAN+D3", "calculation": "the dielectric response", "values": {"static permittivity along c": 22.4, "static permittivity in the basal plane": 101, "electronic permittivity along c": 17.7, "electronic permittivity in the basal plane": 27.3}, "minus_measured": {"static permittivity along c": -52.6, "static permittivity in the basal plane": -189, "electronic permittivity along c": -32.3, "electronic permittivity in the basal plane": -57.7}, "vCPU_hours": 6.2, "longest_run": "r²SCAN+D3 DFPT Γ-point phonons, permittivity and Born charges with their ground state (5 atoms, 338 k-points, 4,096-point k-mesh for the field's response in a reduced basis): 12 min on 32 vCPUs (AMD EPYC)", "notes_on_the_results": {"notes": ["In r²SCAN+D3, whose gaps are usually too narrow, the least direct gap is only 0.72 eV, and spin–orbit coupling is left out, so the index and the figures that follow from it may be far off."]}}, {"method": "r²SCAN+D4", "program": "dft", "structure_from": "r²SCAN+D4", "calculation": "the dielectric response", "caution": "Some of these results are doubtful; see the notes after them.", "values": {"static permittivity along c": 20.5, "static permittivity in the basal plane": 101}, "minus_measured": {"static permittivity along c": -54.5, "static permittivity in the basal plane": -189}, "vCPU_hours": 6.4, "longest_run": "r²SCAN DFPT permittivity and Born charges with their ground state (5 atoms, 338 k-points, 4,096-point k-mesh for the field's response in a reduced basis): 12 min on 32 vCPUs (AMD EPYC)", "time_is_shared_with": ["r²SCAN"], "notes_on_the_results": {"notes": ["In r²SCAN, whose gaps are usually too narrow, the least direct gap is only 0.76 eV, and spin–orbit coupling is left out, so the index and the figures that follow from it may be far off."]}}, {"method": "r²SCAN+rVV10", "program": "dft", "structure_from": "r²SCAN+rVV10", "calculation": "the dielectric response", "caution": "Some of these results are doubtful; see the notes after them.", "values": {"static permittivity along c": 22.8, "static permittivity in the basal plane": 99.8}, "minus_measured": {"static permittivity along c": -52.2, "static permittivity in the basal plane": -190.2}, "vCPU_hours": 19, "longest_run": "r²SCAN DFPT permittivity and Born charges with their ground state (5 atoms, 338 k-points, 4,096-point k-mesh for the field's response in a reduced basis): 35 min on 32 vCPUs (Intel Xeon)", "time_is_shared_with": ["r²SCAN"], "notes_on_the_results": {"notes": ["In r²SCAN, whose gaps are usually too narrow, the least direct gap is only 0.70 eV, and spin–orbit coupling is left out, so the index and the figures that follow from it may be far off."]}}, {"method": "r²SCAN+rVV10 with independent particles and r²SCAN+rVV10's gap", "program": "dft", "structure_from": "r²SCAN+rVV10", "calculation": "an absorption spectrum", "qualified_as": {"electronic permittivity": "a mean over directions"}, "values": {"electronic permittivity": 26.5}, "vCPU_hours": 0.26, "longest_run": "r²SCAN+rVV10 single point with independent-particle optics (5 atoms, 242 k-points, 31 empty bands): 3.3 min on 4 vCPUs (Intel Xeon)"}, {"method": "r²SCAN, on the structure from r²SCAN+rVV10", "program": "dft", "structure_from": "r²SCAN+rVV10", "calculation": "the electrons' response", "values": {"electronic permittivity along c": 17.9, "electronic permittivity in the basal plane": 27.4}, "minus_measured": {"electronic permittivity along c": -32.1, "electronic permittivity in the basal plane": -57.6}, "vCPU_hours": 19, "longest_run": "r²SCAN DFPT permittivity and Born charges with their ground state (5 atoms, 338 k-points, 4,096-point k-mesh for the field's response in a reduced basis): 35 min on 32 vCPUs (Intel Xeon)"}], "hybrid functionals": [{"method": "B3LYP", "program": "dft", "structure_from": "B3LYP", "calculation": "the dielectric response", "notes": ["The force constants come from a coarser k-mesh than usual, and are corrected by the change that r²SCAN shows between the two."], "caution": "Some of these results are doubtful; see the notes after them.", "values": {"static permittivity along c": 3.18, "static permittivity in the basal plane": 215, "electronic permittivity along c": 3.03, "electronic permittivity in the basal plane": 15.7}, "minus_measured": {"static permittivity along c": -71.82, "static permittivity in the basal plane": -75, "electronic permittivity along c": -46.97, "electronic permittivity in the basal plane": -69.3}, "vCPU_hours": 29, "longest_run": "B3LYP DFPT Γ-point phonons with their ground state (5 atoms, 64 k-points): 19 min on 32 vCPUs (Intel Xeon)", "notes_on_the_results": {"notes": ["The field's k-mesh was a little too coarse. So the response is corrected by two thirds of the change that r²SCAN shows from that mesh to a converged one, since HSE06's electronic permittivity changed by about that share in our tests."]}}, {"method": "HSE06+D3", "program": "dft", "structure_from": "HSE06+D3", "calculation": "the dielectric response", "notes": ["The force constants come from a coarser k-mesh than usual, and are corrected by the change that r²SCAN shows between the two."], "values": {"static permittivity along c": 35.3, "static permittivity in the basal plane": 112, "electronic permittivity along c": 25.7, "electronic permittivity in the basal plane": 33.2}, "minus_measured": {"static permittivity along c": -39.7, "static permittivity in the basal plane": -178, "electronic permittivity along c": -24.3, "electronic permittivity in the basal plane": -51.8}, "vCPU_hours": 45, "longest_run": "HSE06+D3 DFPT Γ-point phonons with their ground state (5 atoms, 121 k-points): 41 min on 32 vCPUs (Intel Xeon)"}, {"method": "HSE06, on the structure from r²SCAN+rVV10", "program": "dft", "structure_from": "r²SCAN+rVV10", "calculation": "the electrons' response", "values": {"electronic permittivity along c": 16.8, "electronic permittivity in the basal plane": 25.9}, "minus_measured": {"electronic permittivity along c": -33.2, "electronic permittivity in the basal plane": -59.1}, "vCPU_hours": 21, "longest_run": "HSE06 DFPT permittivity and Born charges with their ground state (5 atoms, 256 k-points, 256-point k-mesh for the field's response in a reduced basis, 3×3×3 k-mesh for the exact exchange in that response): 32 min on 32 vCPUs (Intel Xeon)"}, {"method": "HSEsol", "program": "dft", "structure_from": "HSEsol", "calculation": "the dielectric response", "notes": ["The force constants come from a coarser k-mesh than usual, and are corrected by the change that r²SCAN shows between the two."], "values": {"static permittivity along c": 24.8, "static permittivity in the basal plane": 109, "electronic permittivity along c": 19.1, "electronic permittivity in the basal plane": 28.2}, "minus_measured": {"static permittivity along c": -50.2, "static permittivity in the basal plane": -181, "electronic permittivity along c": -30.9, "electronic permittivity in the basal plane": -56.8}, "vCPU_hours": 50, "longest_run": "HSEsol DFPT Γ-point phonons with their ground state (5 atoms, 121 k-points): 56 min on 32 vCPUs (Intel Xeon)"}, {"method": "r²SCAN+rVV10 with independent particles and HSE06's gap", "program": "dft", "structure_from": "r²SCAN+rVV10", "calculation": "an absorption spectrum", "qualified_as": {"electronic permittivity": "a mean over directions"}, "values": {"electronic permittivity": 24.7}, "vCPU_hours": 0.67, "longest_run": "r²SCAN+rVV10 single point with independent-particle optics (5 atoms, 242 k-points, 31 empty bands): 3.4 min on 4 vCPUs (Intel Xeon)"}], "GW and the Bethe–Salpeter equation": [{"method": "r²SCAN+rVV10 with independent particles and G₀W₀'s gap", "program": "dft", "structure_from": "r²SCAN+rVV10", "calculation": "an absorption spectrum", "qualified_as": {"electronic permittivity": "a mean over directions"}, "values": {"electronic permittivity": 24.4}, "vCPU_hours": 6.8, "longest_run": "G₀W₀@r²SCAN quasiparticle energies with their ground state (5 atoms, 100 k-points, 437 bands, 100 eV screening cutoff): 21 min on 16 vCPUs (Intel Xeon)"}]}, "without_a_value": [{"methods": ["a repeat of the dielectric response, on r²SCAN+rVV10", "an absorption spectrum with spin–orbit coupling"], "why": "It ran, and gave no value of this that we count."}, {"methods": ["the dielectric response, on HSE06"], "why": "It ran, and gave no value of this that we count. Its report says: This tool's values are printed only as calculated, and are too unsure to count as results. The response to a field didn't converge with the k-points of our usual mesh, and a run on a finer one gave no result. "}, {"methods": ["the dielectric response, on PBE0"], "why": "It ran, and gave no value of this that we count. Its report says: This tool's values are printed only as calculated, and are too unsure to count as results. The response to a field didn't converge with the k-points of our usual mesh, and a run on a finer one gave no result. "}, {"methods": ["the dielectric response, on r²SCANh"], "why": "It ran, and gave no value of this that we count. Its report says: This tool's values are printed only as calculated, and are too unsure to count as results. The response to a field didn't converge with the k-points of our usual mesh, nor with those of a finer one."}, {"methods": ["the dielectric response, on r²SCAN0"], "why": "It ran, and gave no value of this that we count. Its report says: This tool's values are printed only as calculated, and are too unsure to count as results. The response to a field didn't converge with the k-points of our usual mesh, and a run on a finer one gave no result. "}, {"methods": ["the dielectric response, on LDA"], "why": "It ran, and gave no value of this that we count. Its report says: This tool's values are printed only as calculated, and are too unsure to count as results. In LDA the least direct gap is only 0.16 eV, which is under the limit that we set for relying on the response to a field."}, {"methods": ["the dielectric response, on PBEsol"], "why": "It ran, and gave no value of this that we count. Its report says: This tool's values are printed only as calculated, and are too unsure to count as results. In PBEsol the least direct gap is only 0.23 eV, which is under the limit that we set for relying on the response to a field."}, {"methods": ["the dielectric response, on revPBE+D3"], "why": "It ran, and gave no value of this that we count. Its report says: This tool's values are printed only as calculated, and are too unsure to count as results. In revPBE+D3 the least direct gap is only 0.28 eV, which is under the limit that we set for relying on the response to a field."}, {"methods": ["the dielectric response, on PBE+D3"], "why": "It ran, and gave no value of this that we count. Its report says: This tool's values are printed only as calculated, and are too unsure to count as results. In PBE+D3 the least direct gap is only 0.27 eV, which is under the limit that we set for relying on the response to a field."}], "notes_on_the_results": {"notes_on_several_methods": [{"methods": ["BLYP", "revPBE", "RPBE", "B3LYP"], "note": "Its relaxation moved far from the starting structure, so its bonding may differ from the real crystal's."}, {"methods": ["BLYP", "revPBE", "RPBE", "B3LYP"], "note": "Its layers, chains or molecules are all but unbound in this functional, so its volume probably depends on where the relaxation stopped."}]}}